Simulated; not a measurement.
{"formula": "PbTe", "space_group": "Fm-3m", "property": "stiffness", "units": {"bulk modulus": "GPa", "isotropic shear modulus": "GPa", "elastic constant C₁₁": "GPa", "elastic constant C₁₂": "GPa", "elastic constant C₄₄": "GPa", "hardness": "GPa"}, "notes": ["Crystals usually soften as they warm, so a modulus that is measured at room temperature tends to lie below the true one at 0 K.", "A hardness depends on the load, and on the sample's defects and grain size.", "Where a quantity has two measured values, the differences are from the first that is of the same thing as the calculation.", "The starting structure is a measured one from the Crystallography Open Database, with 2 atoms in the primitive cell.", "A method without structure_from relaxed the crystal itself. Its time sums all of its runs on this crystal, with any search of magnetic orders. A method with structure_from starts from that ground state, whose runs its time leaves out, and so does one with relaxed_again_from, which then relaxes the crystal by its own method. Runs on elements and free atoms, which many crystals share, are mostly left out too. Machines differ, so like runs' times can differ severalfold. K-points are counted before symmetry."], "measured": [{"quantity": "bulk modulus", "value": 39.8, "conditions": "at 300 K", "source": "quoted by Zhang et al., Physical Review B, 2009"}, {"quantity": "isotropic shear modulus", "value": 23.1, "source": "quoted by Toher et al., arXiv:1611.05714, 2016"}, {"quantity": "isotropic Poisson's ratio", "value": 0.256, "source": "quoted by Toher et al., arXiv:1611.05714, 2016"}, {"quantity": "elastic constant C₁₁", "value": 125.8, "conditions": "at 10 K", "source": "quoted by Wagner, 2007"}, {"quantity": "elastic constant C₁₁", "value": 108, "conditions": "at 303 K", "source": "quoted by Wagner, 2007"}, {"quantity": "elastic constant C₁₂", "value": 4.38, "conditions": "at 10 K", "source": "quoted by Wagner, 2007"}, {"quantity": "elastic constant C₁₂", "value": 7.65, "conditions": "at 303 K", "source": "quoted by Wagner, 2007"}, {"quantity": "elastic constant C₄₄", "value": 14.9, "conditions": "at 10 K", "source": "quoted by Wagner, 2007"}, {"quantity": "elastic constant C₄₄", "value": 13.4, "conditions": "at 303 K", "source": "quoted by Wagner, 2007"}, {"quantity": "hardness", "value": 0.353, "conditions": "a mean Vickers hardness, under 0.98 N, by microindentation, on grains of the natural mineral", "source": "Young, thesis, 1961"}], "calculated": {"learned potentials": [{"method": "PET-MAD, Reuss's bound at 300 K, on a structure that the potential relaxed and DFT didn't", "program": "the learned potential PET-MAD", "relaxed_again_from": "r²SCAN+rVV10", "calculation": "quasi-harmonic phonons in a learned potential", "values": {"bulk modulus": 35.6}, "details": {"bulk modulus": "and 38.6 at 0 K without vibrations"}, "minus_measured": {"bulk modulus": -4.2}, "vCPU_hours": 0.041, "longest_run": "The learned potential PET-MAD, relaxation, and quasi-harmonic phonons in supercells (2-atom unit cell): 27 s on 4 vCPUs (AMD EPYC)"}, {"method": "PET-OMAD, Reuss's bound at 300 K, on a structure that the potential relaxed and DFT didn't", "program": "the learned potential PET-OMAD", "relaxed_again_from": "r²SCAN+rVV10", "calculation": "quasi-harmonic phonons in a learned potential", "values": {"bulk modulus": 37.5}, "details": {"bulk modulus": "and 42.4 at 0 K without vibrations"}, "minus_measured": {"bulk modulus": -2.3}, "vCPU_hours": 0.033, "longest_run": "The learned potential PET-OMAD, relaxation, and quasi-harmonic phonons in supercells (2-atom unit cell): 22 s on 4 vCPUs (Intel Xeon)"}], "the local density approximation": [{"method": "LDA", "program": "our DFT code", "structure_from": "LDA", "calculation": "small strains", "values": {"bulk modulus": 48.8, "isotropic shear modulus": 29.4, "isotropic Poisson's ratio": 0.249, "elastic constant C₁₁": 138, "elastic constant C₁₂": 4.5, "elastic constant C₄₄": 15.8}, "minus_measured": {"bulk modulus": 9.0, "isotropic shear modulus": 6.3, "isotropic Poisson's ratio": -0.007, "elastic constant C₁₁": 12, "elastic constant C₁₂": 0.12, "elastic constant C₄₄": 0.9}, "vCPU_hours": 0.019, "longest_run": "Our DFT code, LDA relaxation in a fixed cell for the elastic constants (2 atoms, 9×9×9 k-mesh, 1 step): 15 s on 4 vCPUs (Intel Xeon)"}], "GGAs": [{"method": "AM05", "program": "VASP 6.6.1", "structure_from": "AM05", "calculation": "small strains", "values": {"bulk modulus": 41.9, "isotropic shear modulus": 26.4, "isotropic Poisson's ratio": 0.24, "elastic constant C₁₁": 118, "elastic constant C₁₂": 4.0, "elastic constant C₄₄": 14.9}, "minus_measured": {"bulk modulus": 2.1, "isotropic shear modulus": 3.3, "isotropic Poisson's ratio": -0.016, "elastic constant C₁₁": -8, "elastic constant C₁₂": -0.38, "elastic constant C₄₄": 0.0}}, {"method": "BLYP", "program": "our DFT code", "structure_from": "BLYP", "calculation": "small strains", "values": {"bulk modulus": 32.3, "isotropic shear modulus": 21.1, "isotropic Poisson's ratio": 0.232, "elastic constant C₁₁": 81.8, "elastic constant C₁₂": 7.5, "elastic constant C₄₄": 14.2}, "minus_measured": {"bulk modulus": -7.5, "isotropic shear modulus": -2.0, "isotropic Poisson's ratio": -0.024, "elastic constant C₁₁": -44.0, "elastic constant C₁₂": 3.12, "elastic constant C₄₄": -0.7}, "vCPU_hours": 0.012, "longest_run": "Our DFT code, BLYP relaxation in a fixed cell for the elastic constants (2 atoms, 6×6×6 k-mesh, 1 step): 6 s on 4 vCPUs (Intel Xeon)"}, {"method": "PBE", "program": "our DFT code", "structure_from": "PBE", "calculation": "small strains", "values": {"bulk modulus": 38.6, "isotropic shear modulus": 24.0, "isotropic Poisson's ratio": 0.242, "elastic constant C₁₁": 104, "elastic constant C₁₂": 5.6, "elastic constant C₄₄": 14.2}, "minus_measured": {"bulk modulus": -1.2, "isotropic shear modulus": 0.9, "isotropic Poisson's ratio": -0.014, "elastic constant C₁₁": -22, "elastic constant C₁₂": 1.22, "elastic constant C₄₄": -0.7}, "vCPU_hours": 0.0067, "longest_run": "Our DFT code, PBE relaxation in a fixed cell for the elastic constants (2 atoms, 9×9×9 k-mesh, 1 step): 3 s on 4 vCPUs (Intel Xeon)"}, {"method": "PBEsol", "program": "our DFT code", "structure_from": "PBEsol", "calculation": "small strains", "values": {"bulk modulus": 44.9, "isotropic shear modulus": 27.3, "isotropic Poisson's ratio": 0.248, "elastic constant C₁₁": 126, "elastic constant C₁₂": 4.4, "elastic constant C₄₄": 14.9}, "minus_measured": {"bulk modulus": 5.1, "isotropic shear modulus": 4.2, "isotropic Poisson's ratio": -0.008, "elastic constant C₁₁": 0, "elastic constant C₁₂": 0.02, "elastic constant C₄₄": 0.0}, "vCPU_hours": 0.017, "longest_run": "Our DFT code, PBEsol relaxation in a fixed cell for the elastic constants (2 atoms, 9×9×9 k-mesh, 1 step): 12 s on 4 vCPUs (Intel Xeon)"}, {"method": "PBEsol, Reuss's bound at 300 K, on the crystal relaxed again in that", "program": "Our DFT code; the learned potential PET-OMAD; the learned potential PET-MAD; the learned potential PET-OMat", "relaxed_again_from": "r²SCAN+rVV10", "calculation": "quasi-harmonic phonons", "notes": ["Learned potentials only chose its wavevectors and screened its stability."], "values": {"bulk modulus": 42.0}, "details": {"bulk modulus": "and 44.9 at 0 K without vibrations"}, "minus_measured": {"bulk modulus": 2.2}, "vCPU_hours": 4.3, "longest_run": "Our DFT code, PBEsol single point (12 atoms, 140 k-points, 531 eV cutoff): 68 s on 16 vCPUs (Intel Xeon)"}, {"method": "revPBE", "program": "our DFT code", "structure_from": "revPBE", "calculation": "small strains", "values": {"bulk modulus": 35.2, "isotropic shear modulus": 22.5, "isotropic Poisson's ratio": 0.236, "elastic constant C₁₁": 94.0, "elastic constant C₁₂": 5.8, "elastic constant C₄₄": 13.8}, "minus_measured": {"bulk modulus": -4.6, "isotropic shear modulus": -0.6, "isotropic Poisson's ratio": -0.02, "elastic constant C₁₁": -31.8, "elastic constant C₁₂": 1.42, "elastic constant C₄₄": -1.1}, "vCPU_hours": 0.022, "longest_run": "Our DFT code, revPBE relaxation in a fixed cell for the elastic constants (2 atoms, 9×9×9 k-mesh, 1 step): 17 s on 4 vCPUs (Intel Xeon)"}, {"method": "RPBE", "program": "our DFT code", "structure_from": "RPBE", "calculation": "small strains", "values": {"bulk modulus": 34.0, "isotropic shear modulus": 21.9, "isotropic Poisson's ratio": 0.234, "elastic constant C₁₁": 90.1, "elastic constant C₁₂": 5.9, "elastic constant C₄₄": 13.7}, "minus_measured": {"bulk modulus": -5.8, "isotropic shear modulus": -1.2, "isotropic Poisson's ratio": -0.022, "elastic constant C₁₁": -35.7, "elastic constant C₁₂": 1.52, "elastic constant C₄₄": -1.2}, "vCPU_hours": 0.022, "longest_run": "Our DFT code, RPBE relaxation in a fixed cell for the elastic constants (2 atoms, 9×9×9 k-mesh, 1 step): 10 s on 4 vCPUs (Intel Xeon)"}], "GGAs with dispersion forces": [{"method": "BEEF-vdW", "program": "VASP 6.6.1", "structure_from": "BEEF-vdW", "calculation": "small strains", "values": {"bulk modulus": 36.0, "isotropic shear modulus": 22.5, "isotropic Poisson's ratio": 0.242, "elastic constant C₁₁": 96.9, "elastic constant C₁₂": 5.6, "elastic constant C₄₄": 13.4}, "minus_measured": {"bulk modulus": -3.8, "isotropic shear modulus": -0.6, "isotropic Poisson's ratio": -0.014, "elastic constant C₁₁": -28.9, "elastic constant C₁₂": 1.22, "elastic constant C₄₄": -1.5}}, {"method": "optB86b-vdW", "program": "VASP 6.6.1", "structure_from": "optB86b-vdW", "calculation": "small strains", "values": {"bulk modulus": 42.4, "isotropic shear modulus": 25.8, "isotropic Poisson's ratio": 0.247, "elastic constant C₁₁": 120, "elastic constant C₁₂": 3.5, "elastic constant C₄₄": 13.8}, "minus_measured": {"bulk modulus": 2.6, "isotropic shear modulus": 2.7, "isotropic Poisson's ratio": -0.009, "elastic constant C₁₁": -6, "elastic constant C₁₂": -0.88, "elastic constant C₄₄": -1.1}}, {"method": "optB88-vdW", "program": "VASP 6.6.1", "structure_from": "optB88-vdW", "calculation": "small strains", "values": {"bulk modulus": 40.9, "isotropic shear modulus": 24.7, "isotropic Poisson's ratio": 0.248, "elastic constant C₁₁": 113, "elastic constant C₁₂": 4.9, "elastic constant C₄₄": 13.8}, "minus_measured": {"bulk modulus": 1.1, "isotropic shear modulus": 1.6, "isotropic Poisson's ratio": -0.008, "elastic constant C₁₁": -13, "elastic constant C₁₂": 0.52, "elastic constant C₄₄": -1.1}}, {"method": "PBE+D3", "program": "our DFT code", "structure_from": "PBE+D3", "calculation": "small strains", "values": {"bulk modulus": 42.8, "isotropic shear modulus": 26.6, "isotropic Poisson's ratio": 0.242, "elastic constant C₁₁": 124, "elastic constant C₁₂": 2.0, "elastic constant C₄₄": 14.1}, "minus_measured": {"bulk modulus": 3.0, "isotropic shear modulus": 3.5, "isotropic Poisson's ratio": -0.014, "elastic constant C₁₁": -2, "elastic constant C₁₂": -2.38, "elastic constant C₄₄": -0.8}, "vCPU_hours": 0.0067, "longest_run": "Our DFT code, PBE+D3 relaxation in a fixed cell for the elastic constants (2 atoms, 9×9×9 k-mesh, 1 step): 3 s on 4 vCPUs (Intel Xeon)"}, {"method": "rev-vdW-DF2", "program": "VASP 6.6.1", "structure_from": "rev-vdW-DF2", "calculation": "small strains", "values": {"bulk modulus": 41.3, "isotropic shear modulus": 25.5, "isotropic Poisson's ratio": 0.244, "elastic constant C₁₁": 117, "elastic constant C₁₂": 3.4, "elastic constant C₄₄": 13.9}, "minus_measured": {"bulk modulus": 1.5, "isotropic shear modulus": 2.4, "isotropic Poisson's ratio": -0.012, "elastic constant C₁₁": -9, "elastic constant C₁₂": -0.98, "elastic constant C₄₄": -1.0}}, {"method": "revPBE+D3", "program": "our DFT code", "structure_from": "revPBE+D3", "calculation": "small strains", "values": {"bulk modulus": 43.7, "isotropic shear modulus": 27.4, "isotropic Poisson's ratio": 0.241, "elastic constant C₁₁": 132, "elastic constant C₁₂": -0.3, "elastic constant C₄₄": 13.7}, "minus_measured": {"bulk modulus": 3.9, "isotropic shear modulus": 4.3, "isotropic Poisson's ratio": -0.015, "elastic constant C₁₁": 6, "elastic constant C₁₂": -4.68, "elastic constant C₄₄": -1.2}, "vCPU_hours": 0.02, "longest_run": "Our DFT code, revPBE+D3 relaxation in a fixed cell for the elastic constants (2 atoms, 9×9×9 k-mesh, 1 step): 10 s on 4 vCPUs (Intel Xeon)"}, {"method": "rVV10", "program": "VASP 6.6.1", "structure_from": "rVV10", "calculation": "small strains", "values": {"bulk modulus": 40.9, "isotropic shear modulus": 23.8, "isotropic Poisson's ratio": 0.256, "elastic constant C₁₁": 109, "elastic constant C₁₂": 7.0, "elastic constant C₄₄": 13.5}, "minus_measured": {"bulk modulus": 1.1, "isotropic shear modulus": 0.7, "isotropic Poisson's ratio": 0.0, "elastic constant C₁₁": -17, "elastic constant C₁₂": 2.62, "elastic constant C₄₄": -1.4}}, {"method": "vdW-DF-cx", "program": "VASP 6.6.1", "structure_from": "vdW-DF-cx", "calculation": "small strains", "values": {"bulk modulus": 44.1, "isotropic shear modulus": 26.5, "isotropic Poisson's ratio": 0.249, "elastic constant C₁₁": 126, "elastic constant C₁₂": 3.1, "elastic constant C₄₄": 13.9}, "minus_measured": {"bulk modulus": 4.3, "isotropic shear modulus": 3.4, "isotropic Poisson's ratio": -0.007, "elastic constant C₁₁": 0, "elastic constant C₁₂": -1.28, "elastic constant C₄₄": -1.0}}, {"method": "vdW-DF2", "program": "VASP 6.6.1", "structure_from": "vdW-DF2", "calculation": "small strains", "values": {"bulk modulus": 32.6, "isotropic shear modulus": 20.2, "isotropic Poisson's ratio": 0.243, "elastic constant C₁₁": 84.0, "elastic constant C₁₂": 6.9, "elastic constant C₄₄": 12.7}, "minus_measured": {"bulk modulus": -7.2, "isotropic shear modulus": -2.9, "isotropic Poisson's ratio": -0.013, "elastic constant C₁₁": -41.8, "elastic constant C₁₂": 2.52, "elastic constant C₄₄": -2.2}}, {"method": "vdW-DF3-opt2", "program": "VASP 6.6.1", "structure_from": "vdW-DF3-opt2", "calculation": "small strains", "values": {"bulk modulus": 42.6, "isotropic shear modulus": 25.9, "isotropic Poisson's ratio": 0.247, "elastic constant C₁₁": 120, "elastic constant C₁₂": 3.7, "elastic constant C₄₄": 14.0}, "minus_measured": {"bulk modulus": 2.8, "isotropic shear modulus": 2.8, "isotropic Poisson's ratio": -0.009, "elastic constant C₁₁": -6, "elastic constant C₁₂": -0.68, "elastic constant C₄₄": -0.9}}], "meta-GGAs": [{"method": "LAK", "program": "VASP 6.6.1", "structure_from": "LAK", "calculation": "small strains", "values": {"bulk modulus": 36.2, "isotropic shear modulus": 22.6, "isotropic Poisson's ratio": 0.242, "elastic constant C₁₁": 90.3, "elastic constant C₁₂": 9.2, "elastic constant C₄₄": 14.9}, "minus_measured": {"bulk modulus": -3.6, "isotropic shear modulus": -0.5, "isotropic Poisson's ratio": -0.014, "elastic constant C₁₁": -35.5, "elastic constant C₁₂": 4.82, "elastic constant C₄₄": 0.0}}, {"method": "MS2", "program": "VASP 6.6.1", "structure_from": "MS2", "calculation": "small strains", "values": {"bulk modulus": 43.4, "isotropic shear modulus": 27.2, "isotropic Poisson's ratio": 0.241, "elastic constant C₁₁": 125, "elastic constant C₁₂": 2.7, "elastic constant C₄₄": 14.8}, "minus_measured": {"bulk modulus": 3.6, "isotropic shear modulus": 4.1, "isotropic Poisson's ratio": -0.015, "elastic constant C₁₁": -1, "elastic constant C₁₂": -1.68, "elastic constant C₄₄": -0.1}}, {"method": "OFR2", "program": "VASP 6.6.1", "structure_from": "OFR2", "calculation": "small strains", "values": {"bulk modulus": 44.8, "isotropic shear modulus": 27.3, "isotropic Poisson's ratio": 0.247, "elastic constant C₁₁": 124, "elastic constant C₁₂": 5.0, "elastic constant C₄₄": 15.2}, "minus_measured": {"bulk modulus": 5.0, "isotropic shear modulus": 4.2, "isotropic Poisson's ratio": -0.009, "elastic constant C₁₁": -2, "elastic constant C₁₂": 0.62, "elastic constant C₄₄": 0.3}}, {"method": "revTPSS", "program": "VASP 6.6.1", "structure_from": "revTPSS", "calculation": "small strains", "values": {"bulk modulus": 41.3, "isotropic shear modulus": 25.0, "isotropic Poisson's ratio": 0.248, "elastic constant C₁₁": 118, "elastic constant C₁₂": 3.1, "elastic constant C₄₄": 13.2}, "minus_measured": {"bulk modulus": 1.5, "isotropic shear modulus": 1.9, "isotropic Poisson's ratio": -0.008, "elastic constant C₁₁": -8, "elastic constant C₁₂": -1.28, "elastic constant C₄₄": -1.7}}, {"method": "r²SCAN", "program": "our DFT code", "structure_from": "r²SCAN", "calculation": "small strains", "values": {"bulk modulus": 42.1, "isotropic shear modulus": 26.3, "isotropic Poisson's ratio": 0.241, "elastic constant C₁₁": 114, "elastic constant C₁₂": 5.9, "elastic constant C₄₄": 15.4}, "minus_measured": {"bulk modulus": 2.3, "isotropic shear modulus": 3.2, "isotropic Poisson's ratio": -0.015, "elastic constant C₁₁": -12, "elastic constant C₁₂": 1.52, "elastic constant C₄₄": 0.5}, "vCPU_hours": 0.01, "longest_run": "Our DFT code, r²SCAN relaxation in a fixed cell for the elastic constants (2 atoms, 7×7×7 k-mesh, 1 step): 5 s on 4 vCPUs (Intel Xeon)"}, {"method": "r²SCAN", "program": "VASP 6.6.1", "structure_from": "r²SCAN", "calculation": "small strains", "values": {"bulk modulus": 42.0, "isotropic shear modulus": 26.2, "isotropic Poisson's ratio": 0.241, "elastic constant C₁₁": 114, "elastic constant C₁₂": 5.9, "elastic constant C₄₄": 15.4}, "minus_measured": {"bulk modulus": 2.2, "isotropic shear modulus": 3.1, "isotropic Poisson's ratio": -0.015, "elastic constant C₁₁": -12, "elastic constant C₁₂": 1.52, "elastic constant C₄₄": 0.5}}, {"method": "r²SCAN+D3", "program": "our DFT code", "structure_from": "r²SCAN+D3", "calculation": "small strains", "values": {"bulk modulus": 43.5, "isotropic shear modulus": 27.5, "isotropic Poisson's ratio": 0.239, "elastic constant C₁₁": 123, "elastic constant C₁₂": 3.9, "elastic constant C₄₄": 15.5}, "minus_measured": {"bulk modulus": 3.7, "isotropic shear modulus": 4.4, "isotropic Poisson's ratio": -0.017, "elastic constant C₁₁": -3, "elastic constant C₁₂": -0.48, "elastic constant C₄₄": 0.6}, "vCPU_hours": 0.027, "longest_run": "Our DFT code, r²SCAN+D3 relaxation in a fixed cell for the elastic constants (2 atoms, 7×7×7 k-mesh, 1 step): 20 s on 4 vCPUs (Intel Xeon)"}, {"method": "r²SCAN+D4", "program": "our DFT code", "structure_from": "r²SCAN+D4", "calculation": "small strains", "values": {"bulk modulus": 39.9, "isotropic shear modulus": 26.9, "isotropic Poisson's ratio": 0.224, "elastic constant C₁₁": 116, "elastic constant C₁₂": 1.7, "elastic constant C₄₄": 15.4}, "minus_measured": {"bulk modulus": 0.1, "isotropic shear modulus": 3.8, "isotropic Poisson's ratio": -0.032, "elastic constant C₁₁": -10, "elastic constant C₁₂": -2.68, "elastic constant C₄₄": 0.5}, "vCPU_hours": 0.024, "longest_run": "Our DFT code, r²SCAN+D4 relaxation in a fixed cell for the elastic constants (2 atoms, 7×7×7 k-mesh, 1 step): 14 s on 4 vCPUs (Intel Xeon)"}, {"method": "r²SCAN+rVV10", "program": "our DFT code", "structure_from": "r²SCAN+rVV10", "calculation": "small strains", "values": {"bulk modulus": 44.7, "isotropic shear modulus": 27.5, "isotropic Poisson's ratio": 0.245, "elastic constant C₁₁": 125, "elastic constant C₁₂": 4.7, "elastic constant C₄₄": 15.3}, "minus_measured": {"bulk modulus": 4.9, "isotropic shear modulus": 4.4, "isotropic Poisson's ratio": -0.011, "elastic constant C₁₁": -1, "elastic constant C₁₂": 0.32, "elastic constant C₄₄": 0.4}, "vCPU_hours": 0.052, "longest_run": "Our DFT code, r²SCAN+rVV10 relaxation in a fixed cell for the elastic constants (2 atoms, 7×7×7 k-mesh, 1 step): 39 s on 4 vCPUs (Intel Xeon)"}, {"method": "r²SCAN+rVV10, Reuss's bound at 300 K", "program": "Our DFT code; the learned potential PET-OMAD; the learned potential PET-MAD; the learned potential PET-OMat", "structure_from": "r²SCAN+rVV10", "calculation": "quasi-harmonic phonons", "notes": ["Learned potentials only chose its wavevectors and screened its stability."], "values": {"bulk modulus": 41.8}, "details": {"bulk modulus": "and 44.9 at 0 K without vibrations"}, "minus_measured": {"bulk modulus": 2.0}, "vCPU_hours": 22, "longest_run": "Our DFT code, r²SCAN+rVV10 single point (12 atoms, 72 k-points): 4.0 min on 16 vCPUs (Intel Xeon)"}, {"method": "SCAN", "program": "VASP 6.6.1", "structure_from": "SCAN", "calculation": "small strains", "values": {"bulk modulus": 42.0, "isotropic shear modulus": 26.4, "isotropic Poisson's ratio": 0.24, "elastic constant C₁₁": 114, "elastic constant C₁₂": 5.8, "elastic constant C₄₄": 15.6}, "minus_measured": {"bulk modulus": 2.2, "isotropic shear modulus": 3.3, "isotropic Poisson's ratio": -0.016, "elastic constant C₁₁": -12, "elastic constant C₁₂": 1.42, "elastic constant C₄₄": 0.7}}], "hybrid functionals": [{"method": "B3LYP", "program": "our DFT code", "structure_from": "B3LYP", "calculation": "small strains in a hybrid", "notes": ["Our DFT code strained the relaxed crystal in B3LYP. Its stresses are corrected for a coarse k-mesh by runs of r²SCAN."], "values": {"bulk modulus": 36.1, "isotropic shear modulus": 23.4, "isotropic Poisson's ratio": 0.234, "elastic constant C₁₁": 91.7, "elastic constant C₁₂": 8.3, "elastic constant C₄₄": 15.5}, "minus_measured": {"bulk modulus": -3.7, "isotropic shear modulus": 0.3, "isotropic Poisson's ratio": -0.022, "elastic constant C₁₁": -34.1, "elastic constant C₁₂": 3.92, "elastic constant C₄₄": 0.6}, "vCPU_hours": 0.072, "longest_run": "Our DFT code, r²SCAN relaxation in a fixed cell for the elastic constants (2 atoms, 6×6×6 k-mesh, 1 step): 7 s on 4 vCPUs (Intel Xeon)"}, {"method": "HSE06", "program": "our DFT code", "structure_from": "HSE06", "calculation": "small strains in HSE06", "notes": ["Our DFT code strained the relaxed crystal in HSE06. Its stresses are corrected for a coarse k-mesh by runs of r²SCAN."], "values": {"bulk modulus": 42.1, "isotropic shear modulus": 26.9, "isotropic Poisson's ratio": 0.237, "elastic constant C₁₁": 116, "elastic constant C₁₂": 5.3, "elastic constant C₄₄": 15.8}, "minus_measured": {"bulk modulus": 2.3, "isotropic shear modulus": 3.8, "isotropic Poisson's ratio": -0.019, "elastic constant C₁₁": -10, "elastic constant C₁₂": 0.92, "elastic constant C₄₄": 0.9}, "vCPU_hours": 0.15, "longest_run": "Our DFT code, HSE06 relaxation in a fixed cell for the elastic constants (2 atoms, 4×4×4 k-mesh, 1 step): 16 s on 16 vCPUs (Intel Xeon)"}, {"method": "HSE06+D3", "program": "our DFT code", "structure_from": "HSE06+D3", "calculation": "small strains in HSE06", "notes": ["Our DFT code strained the relaxed crystal in HSE06+D3. Its stresses are corrected for a coarse k-mesh by runs of r²SCAN+rVV10."], "values": {"bulk modulus": 48.1, "isotropic shear modulus": 30.4, "isotropic Poisson's ratio": 0.239, "elastic constant C₁₁": 142, "elastic constant C₁₂": 1.1, "elastic constant C₄₄": 15.9}, "minus_measured": {"bulk modulus": 8.3, "isotropic shear modulus": 7.3, "isotropic Poisson's ratio": -0.017, "elastic constant C₁₁": 16, "elastic constant C₁₂": -3.28, "elastic constant C₄₄": 1.0}, "vCPU_hours": 0.26, "longest_run": "Our DFT code, r²SCAN+rVV10 relaxation in a fixed cell for the elastic constants (2 atoms, 9×9×9 k-mesh, 1 step): 28 s on 4 vCPUs (Intel Xeon)"}, {"method": "HSEsol", "program": "our DFT code", "structure_from": "HSEsol", "calculation": "small strains in a hybrid", "notes": ["Our DFT code strained the relaxed crystal in HSEsol. Its stresses are corrected for a coarse k-mesh by runs of r²SCAN."], "values": {"bulk modulus": 46.2, "isotropic shear modulus": 28.9, "isotropic Poisson's ratio": 0.241, "elastic constant C₁₁": 129, "elastic constant C₁₂": 4.7, "elastic constant C₄₄": 16.4}, "minus_measured": {"bulk modulus": 6.4, "isotropic shear modulus": 5.8, "isotropic Poisson's ratio": -0.015, "elastic constant C₁₁": 3, "elastic constant C₁₂": 0.32, "elastic constant C₄₄": 1.5}, "vCPU_hours": 0.076, "longest_run": "Our DFT code, HSEsol relaxation in a fixed cell for the elastic constants (2 atoms, 5×5×5 k-mesh, 1 step): 6 s on 16 vCPUs (AMD EPYC)"}, {"method": "PBE0", "program": "our DFT code", "structure_from": "PBE0", "calculation": "small strains in a hybrid", "notes": ["Our DFT code strained the relaxed crystal in PBE0. Its stresses are corrected for a coarse k-mesh by runs of r²SCAN."], "values": {"bulk modulus": 42.6, "isotropic shear modulus": 26.9, "isotropic Poisson's ratio": 0.24, "elastic constant C₁₁": 116, "elastic constant C₁₂": 5.7, "elastic constant C₄₄": 15.8}, "minus_measured": {"bulk modulus": 2.8, "isotropic shear modulus": 3.8, "isotropic Poisson's ratio": -0.016, "elastic constant C₁₁": -10, "elastic constant C₁₂": 1.32, "elastic constant C₄₄": 0.9}, "vCPU_hours": 0.071, "longest_run": "Our DFT code, r²SCAN relaxation in a fixed cell for the elastic constants (2 atoms, 7×7×7 k-mesh, 1 step): 8 s on 4 vCPUs (Intel Xeon)"}, {"method": "r²SCAN0", "program": "our DFT code", "structure_from": "r²SCAN0", "calculation": "small strains in a hybrid", "notes": ["Our DFT code strained the relaxed crystal in r²SCAN0. Its stresses are corrected for a coarse k-mesh by runs of r²SCAN."], "values": {"bulk modulus": 44.0, "isotropic shear modulus": 27.7, "isotropic Poisson's ratio": 0.24, "elastic constant C₁₁": 119, "elastic constant C₁₂": 6.4, "elastic constant C₄₄": 16.5}, "minus_measured": {"bulk modulus": 4.2, "isotropic shear modulus": 4.6, "isotropic Poisson's ratio": -0.016, "elastic constant C₁₁": -7, "elastic constant C₁₂": 2.02, "elastic constant C₄₄": 1.6}, "vCPU_hours": 0.097, "longest_run": "Our DFT code, r²SCAN0 relaxation in a fixed cell for the elastic constants (2 atoms, 4×4×4 k-mesh, 1 step): 9 s on 16 vCPUs (AMD EPYC)"}, {"method": "r²SCANh", "program": "our DFT code", "structure_from": "r²SCANh", "calculation": "small strains in a hybrid", "notes": ["Our DFT code strained the relaxed crystal in r²SCANh. Its stresses are corrected for a coarse k-mesh by runs of r²SCAN."], "values": {"bulk modulus": 43.1, "isotropic shear modulus": 27.0, "isotropic Poisson's ratio": 0.241, "elastic constant C₁₁": 117, "elastic constant C₁₂": 6.1, "elastic constant C₄₄": 15.9}, "minus_measured": {"bulk modulus": 3.3, "isotropic shear modulus": 3.9, "isotropic Poisson's ratio": -0.015, "elastic constant C₁₁": -9, "elastic constant C₁₂": 1.72, "elastic constant C₄₄": 1.0}, "vCPU_hours": 0.14, "longest_run": "Our DFT code, r²SCANh relaxation in a fixed cell for the elastic constants (2 atoms, 4×4×4 k-mesh, 1 step): 23 s on 16 vCPUs (AMD EPYC)"}], "the RPA": [{"method": "RPA", "program": "VASP 6.6.1; our DFT code", "structure_from": "r²SCAN+rVV10", "calculation": "the RPA on the bulk modulus", "uncertainty_of_the_calculation": {"bulk modulus": 2.5}, "values": {"bulk modulus": 45.8}, "minus_measured": {"bulk modulus": 6.0}}], "quantum Monte Carlo and coupled clusters": [{"method": "AFQMC, under hydrostatic pressure", "program": "Our DFT code; VASP 6.6.1", "structure_from": "r²SCAN+rVV10", "calculation": "AFQMC on the volume", "qualified_as": {"bulk modulus": "in a supercell of 8 atoms, carried to the infinite crystal by the RPA"}, "uncertainty_of_the_calculation": {"bulk modulus": 4.0}, "notes": ["Our DFT code calculated the energy by auxiliary-field quantum Monte Carlo (AFQMC) at 30.94, 34.20 and 37.79 Å³ per atom, in a supercell of 8 atoms at one k-point, with a basis made from PBEsol's orbitals. VASP carried it to the infinite crystal by the random-phase approximation (RPA) on Hartree–Fock orbitals."], "values": {"bulk modulus": 45.9}, "minus_measured": {"bulk modulus": 6.1}}]}, "without_a_value": [{"methods": ["quasi-harmonic phonons in a learned potential (potential: PET-OMat)"], "why": "It ran, and gave no value of this that we count."}]}